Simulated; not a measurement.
{"formula": "NiSi", "space_group": "Pnma", "property": "magnetic order and moments", "units": {}, "notes": ["The measured volume is a single paper's, mostly at room temperature, and other papers' can differ from it by 1 or 2%.", "The starting structure is a measured one from the Crystallography Open Database, with 8 atoms in the primitive cell.", "A method without structure_from relaxed the crystal itself. Its time sums all of its runs on this crystal, with any search of magnetic orders. A method with structure_from starts from that ground state, whose runs its time leaves out, and so does one with relaxed_again_from, which then relaxes the crystal by its own method. Runs on elements and free atoms, which many crystals share, are mostly left out too. Machines differ, so like runs' times can differ severalfold. K-points are counted before symmetry."], "measured": [{"quantity": "magnetic order", "value": "none", "conditions": "at 0.48 K, by elastic neutron scattering, on a powder", "source": "Dahal et al., arXiv:1602.05840, 2016"}], "calculated": {"the local density approximation": [{"method": "LDA, among collinear orders", "program": "our DFT code", "values": {"magnetic order": "none"}, "volume_above_measured_percent": -4.8, "vCPU_hours": 0.18, "longest_run": "Our DFT code, LDA relaxation (8 atoms, 400 k-points, 9 steps): 62 s on 4 vCPUs (Intel Xeon)"}], "GGAs": [{"method": "AM05, among collinear orders", "program": "VASP 6.6.1", "values": {"magnetic order": "none"}, "volume_above_measured_percent": -2.9}, {"method": "BLYP, among collinear orders", "program": "our DFT code", "values": {"magnetic order": "none"}, "volume_above_measured_percent": 6.9, "vCPU_hours": 0.26, "longest_run": "Our DFT code, BLYP relaxation (8 atoms, 400 k-points, 8 steps): 64 s on 4 vCPUs (Intel Xeon)"}, {"method": "PBE, among collinear orders", "program": "VASP 6.6.1", "values": {"magnetic order": "none"}, "volume_above_measured_percent": 1.1}, {"method": "PBE, among collinear orders", "program": "our DFT code", "values": {"magnetic order": "none"}, "volume_above_measured_percent": 1.0, "vCPU_hours": 0.34, "longest_run": "Our DFT code, PBE relaxation (8 atoms, 400 k-points, 10 steps): 75 s on 4 vCPUs (Intel Xeon)"}, {"method": "PBEsol, among collinear orders", "program": "our DFT code", "values": {"magnetic order": "none"}, "volume_above_measured_percent": -2.5, "vCPU_hours": 0.16, "longest_run": "Our DFT code, PBEsol relaxation (8 atoms, 400 k-points, 9 steps): 70 s on 4 vCPUs (Intel Xeon)"}, {"method": "PBEsol, among collinear orders", "program": "VASP 6.6.1", "values": {"magnetic order": "none"}, "volume_above_measured_percent": -2.1}, {"method": "revPBE, among collinear orders", "program": "our DFT code", "values": {"magnetic order": "none"}, "volume_above_measured_percent": 2.6, "vCPU_hours": 0.31, "longest_run": "Our DFT code, revPBE relaxation (8 atoms, 400 k-points, 11 steps): 85 s on 4 vCPUs (Intel Xeon)"}, {"method": "RPBE, among collinear orders", "program": "our DFT code", "values": {"magnetic order": "none"}, "volume_above_measured_percent": 3.2, "vCPU_hours": 0.26, "longest_run": "Our DFT code, RPBE relaxation (8 atoms, 400 k-points, 9 steps): 69 s on 4 vCPUs (Intel Xeon)"}], "GGAs with dispersion forces": [{"method": "BEEF-vdW, among collinear orders", "program": "VASP 6.6.1", "values": {"magnetic order": "none"}, "volume_above_measured_percent": 1.7}, {"method": "optB86b-vdW, among collinear orders", "program": "VASP 6.6.1", "values": {"magnetic order": "none"}, "volume_above_measured_percent": 0.0}, {"method": "optB88-vdW, among collinear orders", "program": "VASP 6.6.1", "values": {"magnetic order": "none"}, "volume_above_measured_percent": 2.0}, {"method": "PBE+D3, among collinear orders", "program": "our DFT code", "values": {"magnetic order": "none"}, "volume_above_measured_percent": -2.5, "vCPU_hours": 0.2, "longest_run": "Our DFT code, PBE+D3 relaxation (8 atoms, 400 k-points, 10 steps): 76 s on 4 vCPUs (Intel Xeon)"}, {"method": "rev-vdW-DF2, among collinear orders", "program": "VASP 6.6.1", "values": {"magnetic order": "none"}, "volume_above_measured_percent": 0.2}, {"method": "revPBE+D3, among collinear orders", "program": "our DFT code", "values": {"magnetic order": "none"}, "volume_above_measured_percent": -4.3, "vCPU_hours": 0.17, "longest_run": "Our DFT code, revPBE+D3 relaxation (8 atoms, 400 k-points, 10 steps): 73 s on 4 vCPUs (Intel Xeon)"}, {"method": "rVV10, among collinear orders", "program": "VASP 6.6.1", "values": {"magnetic order": "none"}, "volume_above_measured_percent": 3.0}, {"method": "vdW-DF-cx, among collinear orders", "program": "VASP 6.6.1", "values": {"magnetic order": "none"}, "volume_above_measured_percent": -1.2}, {"method": "vdW-DF2, among collinear orders", "program": "VASP 6.6.1", "values": {"magnetic order": "none"}, "volume_above_measured_percent": 9.8}, {"method": "vdW-DF3-opt2, among collinear orders", "program": "VASP 6.6.1", "values": {"magnetic order": "none"}, "volume_above_measured_percent": -0.2}], "meta-GGAs": [{"method": "LAK, among collinear orders", "program": "VASP 6.6.1", "values": {"magnetic order": "none"}, "volume_above_measured_percent": 1.3}, {"method": "MS2, among collinear orders", "program": "VASP 6.6.1", "values": {"magnetic order": "none"}, "volume_above_measured_percent": -2.2}, {"method": "OFR2, among collinear orders", "program": "VASP 6.6.1", "values": {"magnetic order": "none"}, "volume_above_measured_percent": -1.8}, {"method": "revTPSS, among collinear orders", "program": "VASP 6.6.1", "values": {"magnetic order": "none"}, "volume_above_measured_percent": -3.2}, {"method": "r²SCAN+D3, among collinear orders", "program": "our DFT code", "values": {"magnetic order": "none"}, "volume_above_measured_percent": -3.2, "vCPU_hours": 0.47, "longest_run": "Our DFT code, r²SCAN+D3 relaxation (8 atoms, 400 k-points, 10 steps): 60 s on 16 vCPUs (Intel Xeon)"}, {"method": "r²SCAN+D4, among collinear orders", "program": "our DFT code", "values": {"magnetic order": "none"}, "volume_above_measured_percent": -2.7, "vCPU_hours": 0.44, "longest_run": "Our DFT code, r²SCAN+D4 single point (8 atoms, 350 k-points, spin-polarised, light settings): 48 s on 4 vCPUs (Intel Xeon)"}, {"method": "r²SCAN+rVV10, among collinear orders", "program": "our DFT code", "values": {"magnetic order": "none"}, "volume_above_measured_percent": -2.3, "vCPU_hours": 0.43, "longest_run": "Our DFT code, r²SCAN+rVV10 single point (8 atoms, 350 k-points, spin-polarised, light settings): 51 s on 4 vCPUs (Intel Xeon)"}, {"method": "r²SCAN, among collinear orders", "program": "our DFT code", "values": {"magnetic order": "none"}, "volume_above_measured_percent": -1.7, "vCPU_hours": 0.41, "longest_run": "Our DFT code, r²SCAN relaxation (8 atoms, 400 k-points, 9 steps): 53 s on 16 vCPUs (Intel Xeon)"}, {"method": "r²SCAN, among collinear orders", "program": "VASP 6.6.1", "values": {"magnetic order": "none"}, "volume_above_measured_percent": -1.7}, {"method": "r²SCAN, among collinear orders", "program": "ABINIT 10.8.3", "values": {"magnetic order": "none"}, "volume_above_measured_percent": -1.5}, {"method": "r²SCAN-L, among collinear orders", "program": "VASP 6.6.1", "values": {"magnetic order": "none"}, "volume_above_measured_percent": 0.2}], "hybrid functionals": [{"method": "B3LYP, among a few collinear orders from r²SCAN's search", "program": "our DFT code", "values": {"magnetic order": "none"}, "volume_above_measured_percent": 2.0, "vCPU_hours": 2.1, "longest_run": "Our DFT code, B3LYP relaxation (8 atoms, 128 k-points, 5 steps): 3.8 min on 16 vCPUs (AMD EPYC)"}, {"method": "HSE06+D3, among a few collinear orders from r²SCAN's search", "program": "our DFT code", "values": {"magnetic order": "none"}, "volume_above_measured_percent": -6.6, "vCPU_hours": 2.1, "longest_run": "Our DFT code, HSE06+D3 relaxation (8 atoms, 128 k-points, 9 steps): 2.6 min on 16 vCPUs (AMD EPYC)"}, {"method": "HSE06, among a few collinear orders from r²SCAN's search", "program": "our DFT code", "values": {"magnetic order": "none"}, "volume_above_measured_percent": -2.6, "vCPU_hours": 2.1, "longest_run": "Our DFT code, HSE06 single point (8 atoms, 128 k-points, spin-polarised): 2.4 min on 16 vCPUs (AMD EPYC)"}, {"method": "HSEsol, among a few collinear orders from r²SCAN's search", "program": "our DFT code", "values": {"magnetic order": "none"}, "volume_above_measured_percent": -4.8, "vCPU_hours": 1.9, "longest_run": "Our DFT code, HSEsol single point (8 atoms, 128 k-points, spin-polarised): 3.0 min on 16 vCPUs (AMD EPYC)"}, {"method": "PBE0, among a few collinear orders from r²SCAN's search", "program": "our DFT code", "values": {"magnetic order": "none"}, "volume_above_measured_percent": -2.8, "vCPU_hours": 1.4, "longest_run": "Our DFT code, PBE0 relaxation (8 atoms, 128 k-points, 6 steps): 2.1 min on 16 vCPUs (AMD EPYC)"}, {"method": "r²SCAN0, among a few collinear orders from r²SCAN's search", "program": "our DFT code", "values": {"magnetic order": "none"}, "volume_above_measured_percent": -4.4, "vCPU_hours": 2.1, "longest_run": "Our DFT code, r²SCAN0 single point (8 atoms, 128 k-points, spin-polarised): 2.8 min on 16 vCPUs (Intel Xeon)"}, {"method": "r²SCANh, among a few collinear orders from r²SCAN's search", "program": "our DFT code", "values": {"magnetic order": "none"}, "volume_above_measured_percent": -2.9, "vCPU_hours": 1.7, "longest_run": "Our DFT code, r²SCANh relaxation (8 atoms, 128 k-points, 4 steps): 2.9 min on 16 vCPUs (AMD EPYC)"}]}, "without_a_value": [{"methods": ["PBE+U in our DFT code"], "why": "Our set-up doesn't run it: PBE+U's Hubbard U and elements' energies were fitted to oxides, and don't hold in an alloy."}, {"methods": ["SCAN in VASP"], "why": "Our set-up doesn't run it."}]}